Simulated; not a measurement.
{"formula": "NaI", "space_group": "Fm-3m", "property": "permittivity and refractive index", "units": {}, "notes": ["A static permittivity can change greatly with temperature where a phonon is soft.", "An index that is measured with visible or near-infrared light lies above its long-wavelength limit, and the more so the nearer the light is to the gap.", "The starting structure is a measured one from the Crystallography Open Database, with 2 atoms in the primitive cell.", "A method without structure_from relaxed the crystal itself. Its time sums all of its runs on this crystal, with any search of magnetic orders. A method with structure_from starts from that ground state, whose runs its time leaves out, and so does one with relaxed_again_from, which then relaxes the crystal by its own method. Runs on elements and free atoms, which many crystals share, are mostly left out too. Machines differ, so like runs' times can differ severalfold. K-points are counted before symmetry."], "measured": [{"quantity": "static permittivity", "value": 7.28, "conditions": "at room temperature", "source": "quoted by Li, Journal of Physical and Chemical Reference Data, 1976"}, {"quantity": "electronic permittivity", "value": 3.01, "conditions": "at room temperature", "source": "quoted by Li, Journal of Physical and Chemical Reference Data, 1976"}, {"quantity": "refractive index", "value": 1.774, "conditions": "for light of 589 nm", "source": "quoted by Li, Journal of Physical and Chemical Reference Data, 1976"}], "calculated": {"the local density approximation": [{"method": "LDA", "program": "our DFT code", "structure_from": "LDA", "calculation": "the dielectric response", "qualified_as": {"refractive index": "of the electrons alone, at long wavelengths; not at the measured wavelength"}, "caution": "Some of these results are doubtful; see the notes after them.", "values": {"static permittivity": 6.9, "electronic permittivity": 3.63, "refractive index": 1.9}, "minus_measured": {"static permittivity": -0.38, "electronic permittivity": 0.62}, "vCPU_hours": 0.023, "longest_run": "Our DFT code, LDA DFPT Γ-point phonons, permittivity and Born charges with their ground state (2 atoms, 5×5×5 k-mesh, 6×6×6 k-mesh for the field's response in a reduced basis): 21 s on 4 vCPUs (Intel Xeon)", "notes_on_the_results": {"notes": ["The k-mesh may be coarse for the vibrations. It wasn't refined further, since a small error in their forces would change the static permittivity by under 4%."]}}], "GGAs": [{"method": "BLYP", "program": "our DFT code", "structure_from": "BLYP", "calculation": "the dielectric response", "qualified_as": {"refractive index": "of the electrons alone, at long wavelengths; not at the measured wavelength"}, "values": {"static permittivity": 10.8, "electronic permittivity": 3.16, "refractive index": 1.78}, "minus_measured": {"static permittivity": 3.5, "electronic permittivity": 0.15}, "vCPU_hours": 0.013, "longest_run": "Our DFT code, BLYP DFPT Γ-point phonons, permittivity and Born charges with their ground state (2 atoms, 5×5×5 k-mesh, 6×6×6 k-mesh for the field's response in a reduced basis): 12 s on 4 vCPUs (Intel Xeon)"}, {"method": "PBE", "program": "our DFT code", "structure_from": "PBE", "calculation": "the dielectric response", "qualified_as": {"refractive index": "of the electrons alone, at long wavelengths; not at the measured wavelength"}, "values": {"static permittivity": 8.34, "electronic permittivity": 3.33, "refractive index": 1.82}, "minus_measured": {"static permittivity": 1.06, "electronic permittivity": 0.32}, "vCPU_hours": 0.0078, "longest_run": "Our DFT code, PBE DFPT Γ-point phonons, permittivity and Born charges with their ground state (2 atoms, 5×5×5 k-mesh, 6×6×6 k-mesh for the field's response in a reduced basis): 7 s on 4 vCPUs (Intel Xeon)"}, {"method": "PBEsol", "program": "our DFT code", "structure_from": "PBEsol", "calculation": "the dielectric response", "qualified_as": {"refractive index": "of the electrons alone, at long wavelengths; not at the measured wavelength"}, "caution": "Some of these results are doubtful; see the notes after them.", "values": {"static permittivity": 7.36, "electronic permittivity": 3.48, "refractive index": 1.86}, "minus_measured": {"static permittivity": 0.08, "electronic permittivity": 0.47}, "vCPU_hours": 0.01, "longest_run": "Our DFT code, PBEsol DFPT Γ-point phonons, permittivity and Born charges with their ground state (2 atoms, 5×5×5 k-mesh, 6×6×6 k-mesh for the field's response in a reduced basis): 9 s on 4 vCPUs (Intel Xeon)", "notes_on_the_results": {"notes": ["The k-mesh may be coarse for the vibrations. It wasn't refined further, since a small error in their forces would change the static permittivity by under 4%."]}}, {"method": "PBEsol", "program": "our DFT code", "structure_from": "r²SCAN+rVV10", "calculation": "the electrons' response", "qualified_as": {"electronic permittivity": "on the structure from r²SCAN+rVV10", "refractive index": "on the structure from r²SCAN+rVV10, of the electrons alone, at long wavelengths; not at the measured wavelength"}, "values": {"electronic permittivity": 3.48, "refractive index": 1.87}, "minus_measured": {"electronic permittivity": 0.47}, "vCPU_hours": 0.0089, "longest_run": "Our DFT code, PBEsol DFPT permittivity and Born charges with their ground state (2 atoms, 5×5×5 k-mesh, 6×6×6 k-mesh for the field's response in a reduced basis): 7 s on 4 vCPUs (Intel Xeon)"}, {"method": "revPBE", "program": "our DFT code", "structure_from": "revPBE", "calculation": "the dielectric response", "qualified_as": {"refractive index": "of the electrons alone, at long wavelengths; not at the measured wavelength"}, "values": {"static permittivity": 9.88, "electronic permittivity": 3.14, "refractive index": 1.77}, "minus_measured": {"static permittivity": 2.6, "electronic permittivity": 0.13}, "vCPU_hours": 0.013, "longest_run": "Our DFT code, revPBE DFPT Γ-point phonons, permittivity and Born charges with their ground state (2 atoms, 5×5×5 k-mesh, 6×6×6 k-mesh for the field's response in a reduced basis): 12 s on 4 vCPUs (Intel Xeon)"}, {"method": "RPBE", "program": "our DFT code", "structure_from": "RPBE", "calculation": "the dielectric response", "qualified_as": {"refractive index": "of the electrons alone, at long wavelengths; not at the measured wavelength"}, "values": {"static permittivity": 10.2, "electronic permittivity": 3.12, "refractive index": 1.77}, "minus_measured": {"static permittivity": 2.9, "electronic permittivity": 0.11}, "vCPU_hours": 0.012, "longest_run": "Our DFT code, RPBE DFPT Γ-point phonons, permittivity and Born charges with their ground state (2 atoms, 5×5×5 k-mesh, 6×6×6 k-mesh for the field's response in a reduced basis): 11 s on 4 vCPUs (Intel Xeon)"}], "GGAs with dispersion forces": [{"method": "PBE+D3", "program": "our DFT code", "structure_from": "PBE+D3", "calculation": "the dielectric response", "qualified_as": {"refractive index": "of the electrons alone, at long wavelengths; not at the measured wavelength"}, "caution": "Some of these results are doubtful; see the notes after them.", "values": {"static permittivity": 6.8, "electronic permittivity": 3.46, "refractive index": 1.86}, "minus_measured": {"static permittivity": -0.48, "electronic permittivity": 0.45}, "vCPU_hours": 0.01, "longest_run": "Our DFT code, PBE+D3 DFPT Γ-point phonons, permittivity and Born charges with their ground state (2 atoms, 5×5×5 k-mesh, 6×6×6 k-mesh for the field's response in a reduced basis): 9 s on 4 vCPUs (Intel Xeon)", "notes_on_the_results": {"notes": ["The k-mesh may be coarse for the vibrations. It wasn't refined further, since a small error in their forces would change the static permittivity by under 4%."]}}, {"method": "revPBE+D3", "program": "our DFT code", "structure_from": "revPBE+D3", "calculation": "the dielectric response", "qualified_as": {"refractive index": "of the electrons alone, at long wavelengths; not at the measured wavelength"}, "values": {"static permittivity": 6.39, "electronic permittivity": 3.41, "refractive index": 1.85}, "minus_measured": {"static permittivity": -0.89, "electronic permittivity": 0.4}, "vCPU_hours": 0.013, "longest_run": "Our DFT code, revPBE+D3 DFPT Γ-point phonons, permittivity and Born charges with their ground state (2 atoms, 5×5×5 k-mesh, 6×6×6 k-mesh for the field's response in a reduced basis): 12 s on 4 vCPUs (Intel Xeon)"}], "meta-GGAs": [{"method": "r²SCAN", "program": "our DFT code", "structure_from": "r²SCAN+rVV10", "calculation": "the dielectric response", "qualified_as": {"refractive index": "of the electrons alone, at long wavelengths; not at the measured wavelength"}, "values": {"electronic permittivity": 3.21, "refractive index": 1.79}, "minus_measured": {"electronic permittivity": 0.2}, "vCPU_hours": 0.051, "longest_run": "Our DFT code, r²SCAN+rVV10 finite-difference Γ-point phonons with their ground state (2 atoms, 5×5×5 k-mesh): 31 s on 4 vCPUs (Intel Xeon)", "time_is_shared_with": ["r²SCAN+rVV10"]}, {"method": "r²SCAN", "program": "our DFT code", "structure_from": "r²SCAN", "calculation": "the dielectric response", "qualified_as": {"refractive index": "of the electrons alone, at long wavelengths; not at the measured wavelength"}, "values": {"static permittivity": 6.97, "electronic permittivity": 3.16, "refractive index": 1.78}, "minus_measured": {"static permittivity": -0.31, "electronic permittivity": 0.15}, "vCPU_hours": 0.027, "longest_run": "Our DFT code, r²SCAN DFPT Γ-point phonons, permittivity and Born charges with their ground state (2 atoms, 5×5×5 k-mesh, 6×6×6 k-mesh for the field's response in a reduced basis): 24 s on 4 vCPUs (Intel Xeon)"}, {"method": "r²SCAN", "program": "our DFT code", "structure_from": "r²SCAN+D4", "calculation": "the dielectric response", "qualified_as": {"refractive index": "of the electrons alone, at long wavelengths; not at the measured wavelength"}, "values": {"electronic permittivity": 3.18, "refractive index": 1.78}, "minus_measured": {"electronic permittivity": 0.17}, "vCPU_hours": 0.03, "longest_run": "Our DFT code, r²SCAN DFPT permittivity and Born charges with their ground state (2 atoms, 5×5×5 k-mesh, 6×6×6 k-mesh for the field's response in a reduced basis): 19 s on 4 vCPUs (Intel Xeon)", "time_is_shared_with": ["r²SCAN+D4"]}, {"method": "r²SCAN with spin–orbit coupling, by independent particles and with the shift to HSE06's gap", "program": "our DFT code", "structure_from": "r²SCAN+rVV10", "calculation": "an absorption spectrum with spin–orbit coupling", "values": {"electronic permittivity": 3.42}, "minus_measured": {"electronic permittivity": 0.41}, "vCPU_hours": 0.41, "longest_run": "Our DFT code, r²SCAN+SOC single point with independent-particle optics (2 atoms, 6×6×6 k-mesh, 36×36×36 k-mesh for the optics, 26 empty bands): 74 s on 16 vCPUs (AMD EPYC)", "time_is_shared_with": ["r²SCAN with spin–orbit coupling, by independent particles and with the shift to HSE06's gap, at 589 nm", "r²SCAN with spin–orbit coupling, by independent particles and with the shift to HSE06's gap, at long wavelengths"]}, {"method": "r²SCAN with spin–orbit coupling, by independent particles and with the shift to HSE06's gap, at 589 nm", "program": "our DFT code", "structure_from": "r²SCAN+rVV10", "calculation": "an absorption spectrum with spin–orbit coupling", "values": {"refractive index": 1.9}, "minus_measured": {"refractive index": 0.13}, "vCPU_hours": 0.41, "longest_run": "Our DFT code, r²SCAN+SOC single point with independent-particle optics (2 atoms, 6×6×6 k-mesh, 36×36×36 k-mesh for the optics, 26 empty bands): 74 s on 16 vCPUs (AMD EPYC)", "time_is_shared_with": ["r²SCAN with spin–orbit coupling, by independent particles and with the shift to HSE06's gap", "r²SCAN with spin–orbit coupling, by independent particles and with the shift to HSE06's gap, at long wavelengths"]}, {"method": "r²SCAN with spin–orbit coupling, by independent particles and with the shift to HSE06's gap, at long wavelengths", "program": "our DFT code", "structure_from": "r²SCAN+rVV10", "calculation": "an absorption spectrum with spin–orbit coupling", "qualified_as": {"refractive index": "not at the measured wavelength"}, "values": {"refractive index": 1.85}, "vCPU_hours": 0.41, "longest_run": "Our DFT code, r²SCAN+SOC single point with independent-particle optics (2 atoms, 6×6×6 k-mesh, 36×36×36 k-mesh for the optics, 26 empty bands): 74 s on 16 vCPUs (AMD EPYC)", "time_is_shared_with": ["r²SCAN with spin–orbit coupling, by independent particles and with the shift to HSE06's gap", "r²SCAN with spin–orbit coupling, by independent particles and with the shift to HSE06's gap, at 589 nm"]}, {"method": "r²SCAN+D3", "program": "our DFT code", "structure_from": "r²SCAN+D3", "calculation": "the dielectric response", "qualified_as": {"refractive index": "of the electrons alone, at long wavelengths; not at the measured wavelength"}, "values": {"static permittivity": 6.47, "electronic permittivity": 3.21, "refractive index": 1.79}, "minus_measured": {"static permittivity": -0.81, "electronic permittivity": 0.2}, "vCPU_hours": 0.029, "longest_run": "Our DFT code, r²SCAN+D3 DFPT Γ-point phonons, permittivity and Born charges with their ground state (2 atoms, 5×5×5 k-mesh, 6×6×6 k-mesh for the field's response in a reduced basis): 26 s on 4 vCPUs (Intel Xeon)"}, {"method": "r²SCAN+D4", "program": "our DFT code", "structure_from": "r²SCAN+D4", "calculation": "the dielectric response", "values": {"static permittivity": 6.75}, "minus_measured": {"static permittivity": -0.53}, "vCPU_hours": 0.03, "longest_run": "Our DFT code, r²SCAN DFPT permittivity and Born charges with their ground state (2 atoms, 5×5×5 k-mesh, 6×6×6 k-mesh for the field's response in a reduced basis): 19 s on 4 vCPUs (Intel Xeon)", "time_is_shared_with": ["r²SCAN"]}, {"method": "r²SCAN+rVV10", "program": "our DFT code", "structure_from": "r²SCAN+rVV10", "calculation": "the dielectric response", "values": {"static permittivity": 6.46}, "minus_measured": {"static permittivity": -0.82}, "vCPU_hours": 0.051, "longest_run": "Our DFT code, r²SCAN+rVV10 finite-difference Γ-point phonons with their ground state (2 atoms, 5×5×5 k-mesh): 31 s on 4 vCPUs (Intel Xeon)", "time_is_shared_with": ["r²SCAN"]}, {"method": "r²SCAN+rVV10", "program": "VASP 6.6.1", "structure_from": "r²SCAN+rVV10", "calculation": "the dielectric response", "qualified_as": {"refractive index": "of the electrons alone, at long wavelengths; not at the measured wavelength"}, "notes": ["VASP calculated the response to a field from finite fields, and the vibrations at Γ from displacements in r²SCAN+rVV10, for the crystal as our DFT code relaxed it."], "values": {"static permittivity": 6.36, "electronic permittivity": 3.2, "refractive index": 1.79}, "minus_measured": {"static permittivity": -0.92, "electronic permittivity": 0.19}}, {"method": "r²SCAN+rVV10 with independent particles and r²SCAN+rVV10's gap", "program": "our DFT code", "structure_from": "r²SCAN+rVV10", "calculation": "an absorption spectrum", "values": {"electronic permittivity": 3.52}, "minus_measured": {"electronic permittivity": 0.51}, "vCPU_hours": 0.012, "longest_run": "Our DFT code, r²SCAN+rVV10 single point with independent-particle optics (2 atoms, 6×6×6 k-mesh, 13 empty bands): 7 s on 4 vCPUs (Intel Xeon)", "time_is_shared_with": ["r²SCAN+rVV10 with independent particles and r²SCAN+rVV10's gap, at 589 nm", "r²SCAN+rVV10 with independent particles and r²SCAN+rVV10's gap, at long wavelengths"]}, {"method": "r²SCAN+rVV10 with independent particles and r²SCAN+rVV10's gap, at 589 nm", "program": "our DFT code", "structure_from": "r²SCAN+rVV10", "calculation": "an absorption spectrum", "values": {"refractive index": 1.93}, "minus_measured": {"refractive index": 0.16}, "vCPU_hours": 0.012, "longest_run": "Our DFT code, r²SCAN+rVV10 single point with independent-particle optics (2 atoms, 6×6×6 k-mesh, 13 empty bands): 7 s on 4 vCPUs (Intel Xeon)", "time_is_shared_with": ["r²SCAN+rVV10 with independent particles and r²SCAN+rVV10's gap", "r²SCAN+rVV10 with independent particles and r²SCAN+rVV10's gap, at long wavelengths"]}, {"method": "r²SCAN+rVV10 with independent particles and r²SCAN+rVV10's gap, at long wavelengths", "program": "our DFT code", "structure_from": "r²SCAN+rVV10", "calculation": "an absorption spectrum", "qualified_as": {"refractive index": "not at the measured wavelength"}, "values": {"refractive index": 1.87}, "vCPU_hours": 0.012, "longest_run": "Our DFT code, r²SCAN+rVV10 single point with independent-particle optics (2 atoms, 6×6×6 k-mesh, 13 empty bands): 7 s on 4 vCPUs (Intel Xeon)", "time_is_shared_with": ["r²SCAN+rVV10 with independent particles and r²SCAN+rVV10's gap", "r²SCAN+rVV10 with independent particles and r²SCAN+rVV10's gap, at 589 nm"]}], "hybrid functionals": [{"method": "B3LYP", "program": "our DFT code", "structure_from": "B3LYP", "calculation": "the dielectric response", "qualified_as": {"refractive index": "of the electrons alone, at long wavelengths; not at the measured wavelength"}, "values": {"static permittivity": 9.36, "electronic permittivity": 3.04, "refractive index": 1.74}, "minus_measured": {"static permittivity": 2.08, "electronic permittivity": 0.03}, "vCPU_hours": 0.47, "longest_run": "Our DFT code, B3LYP DFPT permittivity and Born charges with their ground state (2 atoms, 5×5×5 k-mesh): 50 s on 16 vCPUs (Intel Xeon)"}, {"method": "HSE06", "program": "our DFT code", "structure_from": "HSE06", "calculation": "the dielectric response", "qualified_as": {"refractive index": "of the electrons alone, at long wavelengths; not at the measured wavelength"}, "values": {"static permittivity": 7.88, "electronic permittivity": 3.14, "refractive index": 1.77}, "minus_measured": {"static permittivity": 0.6, "electronic permittivity": 0.13}, "vCPU_hours": 0.22, "longest_run": "Our DFT code, HSE06 DFPT permittivity and Born charges with their ground state (2 atoms, 4×4×4 k-mesh, 4×4×4 k-mesh for the field's response in a reduced basis, 3×3×3 k-mesh for the exact exchange in that response): 32 s on 16 vCPUs (Intel Xeon)"}, {"method": "HSE06", "program": "our DFT code", "structure_from": "r²SCAN+rVV10", "calculation": "the electrons' response", "qualified_as": {"electronic permittivity": "on the structure from r²SCAN+rVV10", "refractive index": "on the structure from r²SCAN+rVV10, of the electrons alone, at long wavelengths; not at the measured wavelength"}, "values": {"electronic permittivity": 3.22, "refractive index": 1.79}, "minus_measured": {"electronic permittivity": 0.21}, "vCPU_hours": 0.11, "longest_run": "Our DFT code, HSE06 DFPT permittivity and Born charges with their ground state (2 atoms, 4×4×4 k-mesh, 4×4×4 k-mesh for the field's response in a reduced basis, 3×3×3 k-mesh for the exact exchange in that response): 22 s on 16 vCPUs (Intel Xeon)"}, {"method": "HSE06+D3", "program": "our DFT code", "structure_from": "HSE06+D3", "calculation": "the dielectric response", "qualified_as": {"refractive index": "of the electrons alone, at long wavelengths; not at the measured wavelength"}, "values": {"static permittivity": 6.22, "electronic permittivity": 3.31, "refractive index": 1.82}, "minus_measured": {"static permittivity": -1.06, "electronic permittivity": 0.3}, "vCPU_hours": 0.24, "longest_run": "Our DFT code, HSE06 DFPT permittivity and Born charges with their ground state (2 atoms, 4×4×4 k-mesh, 4×4×4 k-mesh for the field's response in a reduced basis, 3×3×3 k-mesh for the exact exchange in that response): 32 s on 16 vCPUs (Intel Xeon)"}, {"method": "HSEsol", "program": "our DFT code", "structure_from": "HSEsol", "calculation": "the dielectric response", "qualified_as": {"refractive index": "of the electrons alone, at long wavelengths; not at the measured wavelength"}, "values": {"static permittivity": 7.13, "electronic permittivity": 3.24, "refractive index": 1.8}, "minus_measured": {"static permittivity": -0.15, "electronic permittivity": 0.23}, "vCPU_hours": 0.23, "longest_run": "Our DFT code, HSEsol DFPT Γ-point phonons with their ground state (2 atoms, 5×5×5 k-mesh): 26 s on 16 vCPUs (AMD EPYC)"}, {"method": "PBE0", "program": "our DFT code", "structure_from": "PBE0", "calculation": "the dielectric response", "qualified_as": {"refractive index": "of the electrons alone, at long wavelengths; not at the measured wavelength"}, "values": {"static permittivity": 7.72, "electronic permittivity": 3.13, "refractive index": 1.77}, "minus_measured": {"static permittivity": 0.44, "electronic permittivity": 0.12}, "vCPU_hours": 0.23, "longest_run": "Our DFT code, PBE0 DFPT permittivity and Born charges with their ground state (2 atoms, 5×5×5 k-mesh): 20 s on 16 vCPUs (Intel Xeon)"}, {"method": "r²SCAN+rVV10 with independent particles and HSE06's gap", "program": "our DFT code", "structure_from": "r²SCAN+rVV10", "calculation": "an absorption spectrum", "values": {"electronic permittivity": 3.42}, "minus_measured": {"electronic permittivity": 0.41}, "vCPU_hours": 0.053, "longest_run": "Our DFT code, r²SCAN+rVV10 single point with independent-particle optics (2 atoms, 6×6×6 k-mesh, 13 empty bands): 20 s on 4 vCPUs (Intel Xeon)", "time_is_shared_with": ["r²SCAN+rVV10 with independent particles and HSE06's gap, at 589 nm", "r²SCAN+rVV10 with independent particles and HSE06's gap, at long wavelengths"]}, {"method": "r²SCAN+rVV10 with independent particles and HSE06's gap, at 589 nm", "program": "our DFT code", "structure_from": "r²SCAN+rVV10", "calculation": "an absorption spectrum", "values": {"refractive index": 1.9}, "minus_measured": {"refractive index": 0.13}, "vCPU_hours": 0.053, "longest_run": "Our DFT code, r²SCAN+rVV10 single point with independent-particle optics (2 atoms, 6×6×6 k-mesh, 13 empty bands): 20 s on 4 vCPUs (Intel Xeon)", "time_is_shared_with": ["r²SCAN+rVV10 with independent particles and HSE06's gap", "r²SCAN+rVV10 with independent particles and HSE06's gap, at long wavelengths"]}, {"method": "r²SCAN+rVV10 with independent particles and HSE06's gap, at long wavelengths", "program": "our DFT code", "structure_from": "r²SCAN+rVV10", "calculation": "an absorption spectrum", "qualified_as": {"refractive index": "not at the measured wavelength"}, "values": {"refractive index": 1.85}, "vCPU_hours": 0.053, "longest_run": "Our DFT code, r²SCAN+rVV10 single point with independent-particle optics (2 atoms, 6×6×6 k-mesh, 13 empty bands): 20 s on 4 vCPUs (Intel Xeon)", "time_is_shared_with": ["r²SCAN+rVV10 with independent particles and HSE06's gap", "r²SCAN+rVV10 with independent particles and HSE06's gap, at 589 nm"]}, {"method": "r²SCAN0", "program": "our DFT code", "structure_from": "r²SCAN0", "calculation": "the dielectric response", "qualified_as": {"refractive index": "of the electrons alone, at long wavelengths; not at the measured wavelength"}, "values": {"static permittivity": 6.96, "electronic permittivity": 3.05, "refractive index": 1.75}, "minus_measured": {"static permittivity": -0.32, "electronic permittivity": 0.04}, "vCPU_hours": 0.69, "longest_run": "Our DFT code, r²SCAN0 DFPT permittivity and Born charges with their ground state (2 atoms, 5×5×5 k-mesh): 97 s on 16 vCPUs (Intel Xeon)"}, {"method": "r²SCANh", "program": "our DFT code", "structure_from": "r²SCANh", "calculation": "the dielectric response", "qualified_as": {"refractive index": "of the electrons alone, at long wavelengths; not at the measured wavelength"}, "values": {"static permittivity": 6.98, "electronic permittivity": 3.1, "refractive index": 1.76}, "minus_measured": {"static permittivity": -0.3, "electronic permittivity": 0.09}, "vCPU_hours": 0.41, "longest_run": "Our DFT code, r²SCANh DFPT Γ-point phonons with their ground state (2 atoms, 5×5×5 k-mesh): 44 s on 16 vCPUs (Intel Xeon)"}], "GW and the Bethe–Salpeter equation": [{"method": "r²SCAN+rVV10 with independent particles and G₀W₀'s gap", "program": "our DFT code", "structure_from": "r²SCAN+rVV10", "calculation": "an absorption spectrum", "values": {"electronic permittivity": 3.06}, "minus_measured": {"electronic permittivity": 0.05}, "vCPU_hours": 0.77, "longest_run": "Our DFT code, G₀W₀@r²SCAN quasiparticle energies with their ground state (2 atoms, 2×2×2 k-mesh, 2,197 bands, 600 eV screening cutoff): 2.1 min on 16 vCPUs (Intel Xeon)", "time_is_shared_with": ["r²SCAN+rVV10 with independent particles and G₀W₀'s gap, at 589 nm", "r²SCAN+rVV10 with independent particles and G₀W₀'s gap, at long wavelengths"]}, {"method": "r²SCAN+rVV10 with independent particles and G₀W₀'s gap, at 589 nm", "program": "our DFT code", "structure_from": "r²SCAN+rVV10", "calculation": "an absorption spectrum", "notes": ["A shift to G₀W₀'s gap, with no excitons to draw the absorption back down, tends to make the index and its dispersion too low, most where the gap is wide."], "values": {"refractive index": 1.78}, "minus_measured": {"refractive index": 0.01}, "vCPU_hours": 0.77, "longest_run": "Our DFT code, G₀W₀@r²SCAN quasiparticle energies with their ground state (2 atoms, 2×2×2 k-mesh, 2,197 bands, 600 eV screening cutoff): 2.1 min on 16 vCPUs (Intel Xeon)", "time_is_shared_with": ["r²SCAN+rVV10 with independent particles and G₀W₀'s gap", "r²SCAN+rVV10 with independent particles and G₀W₀'s gap, at long wavelengths"]}, {"method": "r²SCAN+rVV10 with independent particles and G₀W₀'s gap, at long wavelengths", "program": "our DFT code", "structure_from": "r²SCAN+rVV10", "calculation": "an absorption spectrum", "qualified_as": {"refractive index": "not at the measured wavelength"}, "notes": ["A shift to G₀W₀'s gap, with no excitons to draw the absorption back down, tends to make the index and its dispersion too low, most where the gap is wide."], "values": {"refractive index": 1.75}, "vCPU_hours": 0.77, "longest_run": "Our DFT code, G₀W₀@r²SCAN quasiparticle energies with their ground state (2 atoms, 2×2×2 k-mesh, 2,197 bands, 600 eV screening cutoff): 2.1 min on 16 vCPUs (Intel Xeon)", "time_is_shared_with": ["r²SCAN+rVV10 with independent particles and G₀W₀'s gap", "r²SCAN+rVV10 with independent particles and G₀W₀'s gap, at 589 nm"]}]}}